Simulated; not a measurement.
{"formula": "Li2Te", "space_group": "Fm-3m", "property": "cell", "units": {"volume": "Å³ per atom", "a": "Å"}, "notes": ["The measured volume is a single paper's, mostly at room temperature, and other papers' can differ from it by 1 or 2%.", "A calculated cell leaves out zero-point and thermal expansion, unless its method names them.", "The starting structure is a measured one from the Crystallography Open Database, with 3 atoms in the primitive cell.", "A method without structure_from relaxed the crystal itself. Its time sums all of its runs on this crystal, with any search of magnetic orders. A method with structure_from starts from that ground state, whose runs its time leaves out, and so does one with relaxed_again_from, which then relaxes the crystal by its own method. Runs on elements and free atoms, which many crystals share, are mostly left out too. Machines differ, so like runs' times can differ severalfold. K-points are counted before symmetry."], "measured": [{"quantity": "volume", "value": 22.93, "conditions": "at an unlisted temperature", "source": "Zintl et al., Zeitschrift für Elektrochemie und angewandte physikalische Chemie 40, 588, 1934; COD 1010875", "remark": "Cells that old were often given in kX units, and so may be 0.2% too short."}, {"quantity": "a", "value": 6.504, "conditions": "at an unlisted temperature", "source": "Zintl et al., Zeitschrift für Elektrochemie und angewandte physikalische Chemie 40, 588, 1934; COD 1010875"}], "calculated": {"learned potentials": [{"method": "MACE-MPA-0 (a learned potential that was trained on PBE), at its own relaxed structure and not DFT's", "program": "UPET 0.3.1; MACE 0.3.16; ASE 3.30", "calculation": "a look by learned potentials", "values": {"volume": 23.01}, "minus_measured": {"volume": 0.08}, "vCPU_hours": 0.21, "longest_run": "The learned potentials MACE-MPA-0, PET-MAD, PET-OMat and PET-OMATPES, relaxation in each (16 atoms): 40 s on 4 vCPUs (AMD EPYC)", "time_is_shared_with": ["PET-MAD", "PET-OMATPES", "PET-OMat"]}, {"method": "PET-MAD (a learned potential that was trained on r²SCAN), at its own relaxed structure and not DFT's", "program": "UPET 0.3.1; MACE 0.3.16; ASE 3.30", "calculation": "a look by learned potentials", "values": {"volume": 22.84}, "minus_measured": {"volume": -0.09}, "vCPU_hours": 0.21, "longest_run": "The learned potentials MACE-MPA-0, PET-MAD, PET-OMat and PET-OMATPES, relaxation in each (16 atoms): 40 s on 4 vCPUs (AMD EPYC)", "time_is_shared_with": ["PET-OMATPES", "PET-OMat", "MACE-MPA-0"]}, {"method": "PET-OMat (a learned potential that was trained on PBE), at its own relaxed structure and not DFT's", "program": "UPET 0.3.1; MACE 0.3.16; ASE 3.30", "calculation": "a look by learned potentials", "values": {"volume": 23.01}, "minus_measured": {"volume": 0.08}, "vCPU_hours": 0.21, "longest_run": "The learned potentials MACE-MPA-0, PET-MAD, PET-OMat and PET-OMATPES, relaxation in each (16 atoms): 40 s on 4 vCPUs (AMD EPYC)", "time_is_shared_with": ["PET-MAD", "PET-OMATPES", "MACE-MPA-0"]}, {"method": "PET-OMATPES (a learned potential that was trained on r²SCAN), at its own relaxed structure and not DFT's", "program": "UPET 0.3.1; MACE 0.3.16; ASE 3.30", "calculation": "a look by learned potentials", "values": {"volume": 22.9}, "minus_measured": {"volume": -0.03}, "vCPU_hours": 0.21, "longest_run": "The learned potentials MACE-MPA-0, PET-MAD, PET-OMat and PET-OMATPES, relaxation in each (16 atoms): 40 s on 4 vCPUs (AMD EPYC)", "time_is_shared_with": ["PET-MAD", "PET-OMat", "MACE-MPA-0"]}], "the local density approximation": [{"method": "LDA", "program": "our DFT code", "values": {"volume": 21.28, "a": 6.344}, "minus_measured": {"volume": -1.65, "a": -0.16}, "volume_above_measured_percent": -7.2, "vCPU_hours": 0.026, "longest_run": "Our DFT code, LDA relaxation (3 atoms, 5×5×5 k-mesh, 5 steps): 5 s on 4 vCPUs (AMD EPYC)"}], "GGAs": [{"method": "AM05", "program": "VASP 6.6.1", "values": {"volume": 22.79, "a": 6.491}, "minus_measured": {"volume": -0.14, "a": -0.013}, "volume_above_measured_percent": -0.6}, {"method": "BLYP", "program": "our DFT code", "values": {"volume": 24.05, "a": 6.608}, "minus_measured": {"volume": 1.12, "a": 0.104}, "volume_above_measured_percent": 4.9, "vCPU_hours": 0.023, "longest_run": "Our DFT code, BLYP relaxation (3 atoms, 5×5×5 k-mesh, 6 steps): 6 s on 4 vCPUs (AMD EPYC)"}, {"method": "PBE", "program": "VASP 6.6.1", "values": {"volume": 23.13, "a": 6.523}, "minus_measured": {"volume": 0.2, "a": 0.019}, "volume_above_measured_percent": 0.9}, {"method": "PBE", "program": "our DFT code", "values": {"volume": 23.06, "a": 6.517}, "minus_measured": {"volume": 0.13, "a": 0.013}, "volume_above_measured_percent": 0.6, "vCPU_hours": 0.027, "longest_run": "Our DFT code, PBE relaxation (3 atoms, 5×5×5 k-mesh, 4 steps): 5 s on 4 vCPUs (AMD EPYC)"}, {"method": "PBEsol", "program": "our DFT code", "values": {"volume": 22.3, "a": 6.445}, "minus_measured": {"volume": -0.63, "a": -0.059}, "volume_above_measured_percent": -2.7, "vCPU_hours": 0.028, "longest_run": "Our DFT code, PBEsol relaxation (3 atoms, 5×5×5 k-mesh, 5 steps): 5 s on 4 vCPUs (AMD EPYC)"}, {"method": "PBEsol", "program": "VASP 6.6.1", "values": {"volume": 22.44, "a": 6.458}, "minus_measured": {"volume": -0.49, "a": -0.046}, "volume_above_measured_percent": -2.1}, {"method": "revPBE", "program": "our DFT code", "values": {"volume": 23.93, "a": 6.597}, "minus_measured": {"volume": 1.0, "a": 0.093}, "volume_above_measured_percent": 4.4, "vCPU_hours": 0.03, "longest_run": "Our DFT code, revPBE single point (3 atoms, 5×5×5 k-mesh, spin-polarised): 6 s on 4 vCPUs (Intel Xeon)"}, {"method": "RPBE", "program": "our DFT code", "values": {"volume": 24.01, "a": 6.605}, "minus_measured": {"volume": 1.08, "a": 0.101}, "volume_above_measured_percent": 4.7, "vCPU_hours": 0.029, "longest_run": "Our DFT code, RPBE relaxation (3 atoms, 5×5×5 k-mesh, 6 steps): 6 s on 4 vCPUs (Intel Xeon)"}], "GGAs with dispersion forces": [{"method": "BEEF-vdW", "program": "VASP 6.6.1", "values": {"volume": 23.25, "a": 6.534}, "minus_measured": {"volume": 0.32, "a": 0.03}, "volume_above_measured_percent": 1.4}, {"method": "optB86b-vdW", "program": "VASP 6.6.1", "values": {"volume": 22.78, "a": 6.49}, "minus_measured": {"volume": -0.15, "a": -0.014}, "volume_above_measured_percent": -0.6}, {"method": "optB88-vdW", "program": "VASP 6.6.1", "values": {"volume": 22.94, "a": 6.506}, "minus_measured": {"volume": 0.01, "a": 0.002}, "volume_above_measured_percent": 0.1}, {"method": "PBE+D3", "program": "our DFT code", "values": {"volume": 21.33, "a": 6.349}, "minus_measured": {"volume": -1.6, "a": -0.155}, "volume_above_measured_percent": -7.0, "vCPU_hours": 0.027, "longest_run": "Our DFT code, PBE+D3 relaxation (3 atoms, 5×5×5 k-mesh, 5 steps): 5 s on 4 vCPUs (AMD EPYC)"}, {"method": "rev-vdW-DF2", "program": "VASP 6.6.1", "values": {"volume": 22.78, "a": 6.49}, "minus_measured": {"volume": -0.15, "a": -0.014}, "volume_above_measured_percent": -0.6}, {"method": "revPBE+D3", "program": "our DFT code", "values": {"volume": 20.58, "a": 6.274}, "minus_measured": {"volume": -2.35, "a": -0.23}, "volume_above_measured_percent": -10.2, "vCPU_hours": 0.024, "longest_run": "Our DFT code, revPBE+D3 single point (3 atoms, 5×5×5 k-mesh, spin-polarised): 5 s on 4 vCPUs (Intel Xeon)"}, {"method": "rVV10", "program": "VASP 6.6.1", "values": {"volume": 23.27, "a": 6.536}, "minus_measured": {"volume": 0.34, "a": 0.032}, "volume_above_measured_percent": 1.5}, {"method": "vdW-DF-cx", "program": "VASP 6.6.1", "values": {"volume": 22.97, "a": 6.508}, "minus_measured": {"volume": 0.04, "a": 0.004}, "volume_above_measured_percent": 0.2}, {"method": "vdW-DF2", "program": "VASP 6.6.1", "values": {"volume": 24.27, "a": 6.629}, "minus_measured": {"volume": 1.34, "a": 0.125}, "volume_above_measured_percent": 5.9}, {"method": "vdW-DF3-opt2", "program": "VASP 6.6.1", "values": {"volume": 22.58, "a": 6.471}, "minus_measured": {"volume": -0.35, "a": -0.033}, "volume_above_measured_percent": -1.5}], "meta-GGAs": [{"method": "LAK", "program": "VASP 6.6.1", "values": {"volume": 24.13, "a": 6.615}, "minus_measured": {"volume": 1.2, "a": 0.111}, "volume_above_measured_percent": 5.2}, {"method": "MS2", "program": "VASP 6.6.1", "values": {"volume": 22.44, "a": 6.458}, "minus_measured": {"volume": -0.49, "a": -0.046}, "volume_above_measured_percent": -2.1}, {"method": "r²SCAN", "program": "our DFT code", "values": {"volume": 23.01, "a": 6.512}, "minus_measured": {"volume": 0.08, "a": 0.008}, "volume_above_measured_percent": 0.4, "vCPU_hours": 0.023, "longest_run": "Our DFT code, r²SCAN relaxation (3 atoms, 5×5×5 k-mesh, 4 steps): 5 s on 4 vCPUs (Intel Xeon Platinum 8488C)"}, {"method": "r²SCAN", "program": "VASP 6.6.1", "values": {"volume": 23.21, "a": 6.531}, "minus_measured": {"volume": 0.28, "a": 0.027}, "volume_above_measured_percent": 1.2}, {"method": "r²SCAN", "program": "ABINIT 10.8.3", "values": {"volume": 23.15, "a": 6.525}, "minus_measured": {"volume": 0.22, "a": 0.021}, "volume_above_measured_percent": 1.0}, {"method": "r²SCAN+D3", "program": "our DFT code", "values": {"volume": 22.27, "a": 6.441}, "minus_measured": {"volume": -0.66, "a": -0.063}, "volume_above_measured_percent": -2.9, "vCPU_hours": 0.031, "longest_run": "Our DFT code, r²SCAN+D3 single point (3 atoms, 5×5×5 k-mesh, spin-polarised): 5 s on 4 vCPUs (AMD EPYC)"}, {"method": "r²SCAN+D4", "program": "our DFT code", "values": {"volume": 22.74, "a": 6.487}, "minus_measured": {"volume": -0.19, "a": -0.017}, "volume_above_measured_percent": -0.8, "vCPU_hours": 0.03, "longest_run": "Our DFT code, r²SCAN+D4 single point (3 atoms, 5×5×5 k-mesh, spin-polarised): 5 s on 4 vCPUs (AMD EPYC)"}, {"method": "r²SCAN+rVV10", "program": "our DFT code", "values": {"volume": 22.68, "a": 6.481}, "minus_measured": {"volume": -0.25, "a": -0.023}, "volume_above_measured_percent": -1.1, "vCPU_hours": 0.037, "longest_run": "Our DFT code, r²SCAN+rVV10 single point (3 atoms, 5×5×5 k-mesh, spin-polarised): 6 s on 4 vCPUs (Intel Xeon)"}, {"method": "SCAN", "program": "VASP 6.6.1", "values": {"volume": 23.06, "a": 6.516}, "minus_measured": {"volume": 0.13, "a": 0.012}, "volume_above_measured_percent": 0.6}], "hybrid functionals": [{"method": "B3LYP", "program": "our DFT code", "values": {"volume": 23.52, "a": 6.56}, "minus_measured": {"volume": 0.59, "a": 0.056}, "volume_above_measured_percent": 2.6, "vCPU_hours": 0.091, "longest_run": "Our DFT code, B3LYP single point with band energies (3 atoms, 5×5×5 k-mesh, bands at 1 k-point): 8 s on 16 vCPUs (Intel Xeon)"}, {"method": "HSE06", "program": "our DFT code", "values": {"volume": 22.7, "a": 6.482}, "minus_measured": {"volume": -0.23, "a": -0.022}, "volume_above_measured_percent": -1.0, "vCPU_hours": 0.092, "longest_run": "Our DFT code, r²SCAN relaxation (3 atoms, 5×5×5 k-mesh, 4 steps): 5 s on 4 vCPUs (Intel Xeon Platinum 8488C)"}, {"method": "HSE06", "program": "VASP 6.6.1", "values": {"volume": 22.61, "a": 6.474}, "minus_measured": {"volume": -0.32, "a": -0.03}, "volume_above_measured_percent": -1.4}, {"method": "HSE06+D3", "program": "our DFT code", "values": {"volume": 20.71, "a": 6.287}, "minus_measured": {"volume": -2.22, "a": -0.217}, "volume_above_measured_percent": -9.7, "vCPU_hours": 0.11, "longest_run": "Our DFT code, HSE06+D3 relaxation (3 atoms, 4×4×4 k-mesh, 6 steps): 8 s on 16 vCPUs (Intel Xeon)"}, {"method": "HSEsol", "program": "our DFT code", "values": {"volume": 22.29, "a": 6.443}, "minus_measured": {"volume": -0.64, "a": -0.061}, "volume_above_measured_percent": -2.8, "vCPU_hours": 0.11, "longest_run": "Our DFT code, HSEsol relaxation (3 atoms, 4×4×4 k-mesh, 4 steps): 8 s on 16 vCPUs (AMD EPYC)"}, {"method": "PBE0", "program": "our DFT code", "values": {"volume": 22.75, "a": 6.487}, "minus_measured": {"volume": -0.18, "a": -0.017}, "volume_above_measured_percent": -0.8, "vCPU_hours": 0.12, "longest_run": "Our DFT code, PBE0 relaxation (3 atoms, 4×4×4 k-mesh, 4 steps): 14 s on 16 vCPUs (Intel Xeon)"}, {"method": "r²SCAN0", "program": "our DFT code", "values": {"volume": 22.83, "a": 6.494}, "minus_measured": {"volume": -0.1, "a": -0.01}, "volume_above_measured_percent": -0.4, "vCPU_hours": 0.14, "longest_run": "Our DFT code, r²SCAN0 relaxation (3 atoms, 4×4×4 k-mesh, 4 steps): 15 s on 16 vCPUs (Intel Xeon)"}, {"method": "r²SCANh", "program": "our DFT code", "values": {"volume": 23.01, "a": 6.512}, "minus_measured": {"volume": 0.08, "a": 0.008}, "volume_above_measured_percent": 0.4, "vCPU_hours": 0.098, "longest_run": "Our DFT code, r²SCANh relaxation (3 atoms, 4×4×4 k-mesh, 2 steps): 11 s on 16 vCPUs (Intel Xeon)"}]}, "without_a_value": [{"methods": ["revTPSS in VASP"], "why": "Our set-up doesn't run it."}, {"methods": ["r²SCAN-L in VASP"], "why": "Our set-up doesn't run it."}, {"methods": ["OFR2 in VASP"], "why": "Our set-up doesn't run it."}]}